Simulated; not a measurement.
{"formula": "MgB4", "space_group": "Pnma", "property": "cell", "units": {"volume": "Å³ per atom", "a": "Å", "b": "Å", "c": "Å"}, "notes": ["The measured volume is a single paper's, mostly at room temperature, and other papers' can differ from it by 1 or 2%.", "A calculated cell leaves out zero-point and thermal expansion, unless its method names them.", "The starting structure is a measured one from the Crystallography Open Database, with 20 atoms in the primitive cell.", "A method without structure_from relaxed the crystal itself. Its time sums all of its runs on this crystal, with any search of magnetic orders. A method with structure_from starts from that ground state, whose runs its time leaves out, and so does one with relaxed_again_from, which then relaxes the crystal by its own method. Runs on elements and free atoms, which many crystals share, are mostly left out too. Machines differ, so like runs' times can differ severalfold. K-points are counted before symmetry."], "measured": [{"quantity": "volume", "value": 9.04, "conditions": "at an unlisted temperature", "source": "Comptes Rendus Hebdomadaires des Seances de l'Academie des Sciences, Serie C, Sciences Chimiques 275, 41, 1972; COD 1511477"}, {"quantity": "a", "value": 5.464, "conditions": "at an unlisted temperature", "source": "Comptes Rendus Hebdomadaires des Seances de l'Academie des Sciences, Serie C, Sciences Chimiques 275, 41, 1972; COD 1511477"}, {"quantity": "b", "value": 4.428, "conditions": "at an unlisted temperature", "source": "Comptes Rendus Hebdomadaires des Seances de l'Academie des Sciences, Serie C, Sciences Chimiques 275, 41, 1972; COD 1511477"}, {"quantity": "c", "value": 7.472, "conditions": "at an unlisted temperature", "source": "Comptes Rendus Hebdomadaires des Seances de l'Academie des Sciences, Serie C, Sciences Chimiques 275, 41, 1972; COD 1511477"}], "calculated": {"learned potentials": [{"method": "MACE-MPA-0 (a learned potential that was trained on PBE), at its own relaxed structure and not DFT's", "program": "UPET 0.3.1; MACE 0.3.16; ASE 3.30", "calculation": "a look by learned potentials", "values": {"volume": 8.87}, "minus_measured": {"volume": -0.17}, "vCPU_hours": 0.26, "longest_run": "The learned potentials MACE-MPA-0, PET-MAD, PET-OMat and PET-OMATPES, relaxation in each (32 atoms): 46 s on 4 vCPUs (AMD EPYC)", "time_is_shared_with": ["PET-MAD", "PET-OMATPES", "PET-OMat"]}, {"method": "PET-MAD (a learned potential that was trained on r²SCAN), at its own relaxed structure and not DFT's", "program": "UPET 0.3.1; MACE 0.3.16; ASE 3.30", "calculation": "a look by learned potentials", "values": {"volume": 8.96}, "minus_measured": {"volume": -0.08}, "vCPU_hours": 0.26, "longest_run": "The learned potentials MACE-MPA-0, PET-MAD, PET-OMat and PET-OMATPES, relaxation in each (32 atoms): 46 s on 4 vCPUs (AMD EPYC)", "time_is_shared_with": ["PET-OMATPES", "PET-OMat", "MACE-MPA-0"]}, {"method": "PET-OMat (a learned potential that was trained on PBE), at its own relaxed structure and not DFT's", "program": "UPET 0.3.1; MACE 0.3.16; ASE 3.30", "calculation": "a look by learned potentials", "values": {"volume": 8.98}, "minus_measured": {"volume": -0.06}, "vCPU_hours": 0.26, "longest_run": "The learned potentials MACE-MPA-0, PET-MAD, PET-OMat and PET-OMATPES, relaxation in each (32 atoms): 46 s on 4 vCPUs (AMD EPYC)", "time_is_shared_with": ["PET-MAD", "PET-OMATPES", "MACE-MPA-0"]}, {"method": "PET-OMATPES (a learned potential that was trained on r²SCAN), at its own relaxed structure and not DFT's", "program": "UPET 0.3.1; MACE 0.3.16; ASE 3.30", "calculation": "a look by learned potentials", "values": {"volume": 8.89}, "minus_measured": {"volume": -0.15}, "vCPU_hours": 0.26, "longest_run": "The learned potentials MACE-MPA-0, PET-MAD, PET-OMat and PET-OMATPES, relaxation in each (32 atoms): 46 s on 4 vCPUs (AMD EPYC)", "time_is_shared_with": ["PET-MAD", "PET-OMat", "MACE-MPA-0"]}], "the local density approximation": [{"method": "LDA", "program": "our DFT code", "values": {"volume": 8.6, "a": 5.418, "b": 4.344, "c": 7.308}, "minus_measured": {"volume": -0.44, "a": -0.046, "b": -0.084, "c": -0.164}, "volume_above_measured_percent": -4.9, "vCPU_hours": 0.096, "longest_run": "Our DFT code, LDA single point with band energies (20 atoms, 120 k-points, bands at 151 k-points): 11 s on 16 vCPUs (AMD EPYC)"}], "GGAs": [{"method": "AM05", "program": "VASP 6.6.1", "values": {"volume": 8.82, "a": 5.422, "b": 4.378, "c": 7.431}, "minus_measured": {"volume": -0.22, "a": -0.042, "b": -0.05, "c": -0.041}, "volume_above_measured_percent": -2.4}, {"method": "BLYP", "program": "our DFT code", "values": {"volume": 9.1, "a": 5.595, "b": 4.411, "c": 7.37}, "minus_measured": {"volume": 0.06, "a": 0.131, "b": -0.017, "c": -0.102}, "volume_above_measured_percent": 0.6, "vCPU_hours": 0.11, "longest_run": "Our DFT code, BLYP single point with band energies (20 atoms, 120 k-points, bands at 138 k-points): 15 s on 16 vCPUs (Intel Xeon)"}, {"method": "PBE", "program": "VASP 6.6.1", "values": {"volume": 8.95, "a": 5.485, "b": 4.396, "c": 7.423}, "minus_measured": {"volume": -0.09, "a": 0.021, "b": -0.032, "c": -0.049}, "volume_above_measured_percent": -1.0}, {"method": "PBE", "program": "our DFT code", "values": {"volume": 8.95, "a": 5.485, "b": 4.396, "c": 7.423}, "minus_measured": {"volume": -0.09, "a": 0.021, "b": -0.032, "c": -0.049}, "volume_above_measured_percent": -1.0, "vCPU_hours": 0.082, "longest_run": "Our DFT code, PBE relaxation (20 atoms, 96 k-points, 8 steps): 16 s on 4 vCPUs (AMD EPYC)"}, {"method": "PBEsol", "program": "our DFT code", "values": {"volume": 8.83, "a": 5.436, "b": 4.38, "c": 7.418}, "minus_measured": {"volume": -0.21, "a": -0.028, "b": -0.048, "c": -0.054}, "volume_above_measured_percent": -2.3, "vCPU_hours": 0.13, "longest_run": "Our DFT code, PBEsol relaxation (20 atoms, 96 k-points, 9 steps): 18 s on 4 vCPUs (AMD EPYC)"}, {"method": "PBEsol", "program": "VASP 6.6.1", "values": {"volume": 8.83, "a": 5.437, "b": 4.38, "c": 7.416}, "minus_measured": {"volume": -0.21, "a": -0.027, "b": -0.048, "c": -0.056}, "volume_above_measured_percent": -2.3}, {"method": "revPBE", "program": "our DFT code", "values": {"volume": 9.09, "a": 5.507, "b": 4.416, "c": 7.478}, "minus_measured": {"volume": 0.05, "a": 0.043, "b": -0.012, "c": 0.006}, "volume_above_measured_percent": 0.6, "vCPU_hours": 0.077, "longest_run": "Our DFT code, revPBE relaxation (20 atoms, 96 k-points, 8 steps): 14 s on 4 vCPUs (AMD EPYC)"}, {"method": "RPBE", "program": "our DFT code", "values": {"volume": 9.13, "a": 5.515, "b": 4.422, "c": 7.489}, "minus_measured": {"volume": 0.09, "a": 0.051, "b": -0.006, "c": 0.017}, "volume_above_measured_percent": 1.0, "vCPU_hours": 0.11, "longest_run": "Our DFT code, RPBE single point with band energies (20 atoms, 120 k-points, bands at 138 k-points): 14 s on 16 vCPUs (Intel Xeon)"}], "GGAs with dispersion forces": [{"method": "BEEF-vdW", "program": "VASP 6.6.1", "values": {"volume": 8.97, "a": 5.496, "b": 4.399, "c": 7.417}, "minus_measured": {"volume": -0.07, "a": 0.032, "b": -0.029, "c": -0.055}, "volume_above_measured_percent": -0.8}, {"method": "optB86b-vdW", "program": "VASP 6.6.1", "values": {"volume": 8.93, "a": 5.482, "b": 4.397, "c": 7.408}, "minus_measured": {"volume": -0.11, "a": 0.018, "b": -0.031, "c": -0.064}, "volume_above_measured_percent": -1.2}, {"method": "optB88-vdW", "program": "VASP 6.6.1", "values": {"volume": 8.93, "a": 5.511, "b": 4.393, "c": 7.381}, "minus_measured": {"volume": -0.11, "a": 0.047, "b": -0.035, "c": -0.091}, "volume_above_measured_percent": -1.2}, {"method": "PBE+D3", "program": "our DFT code", "values": {"volume": 8.7, "a": 5.411, "b": 4.36, "c": 7.374}, "minus_measured": {"volume": -0.34, "a": -0.053, "b": -0.068, "c": -0.098}, "volume_above_measured_percent": -3.8, "vCPU_hours": 0.074, "longest_run": "Our DFT code, PBE+D3 relaxation (20 atoms, 96 k-points, 8 steps): 16 s on 4 vCPUs (AMD EPYC)"}, {"method": "rev-vdW-DF2", "program": "VASP 6.6.1", "values": {"volume": 8.9, "a": 5.481, "b": 4.392, "c": 7.397}, "minus_measured": {"volume": -0.14, "a": 0.017, "b": -0.036, "c": -0.075}, "volume_above_measured_percent": -1.5}, {"method": "revPBE+D3", "program": "our DFT code", "values": {"volume": 8.59, "a": 5.356, "b": 4.345, "c": 7.382}, "minus_measured": {"volume": -0.45, "a": -0.108, "b": -0.083, "c": -0.09}, "volume_above_measured_percent": -5.0, "vCPU_hours": 0.077, "longest_run": "Our DFT code, revPBE+D3 relaxation (20 atoms, 96 k-points, 9 steps): 19 s on 4 vCPUs (AMD EPYC)"}, {"method": "rVV10", "program": "VASP 6.6.1", "values": {"volume": 8.96, "a": 5.537, "b": 4.4, "c": 7.352}, "minus_measured": {"volume": -0.08, "a": 0.073, "b": -0.028, "c": -0.12}, "volume_above_measured_percent": -0.9}, {"method": "vdW-DF-cx", "program": "VASP 6.6.1", "values": {"volume": 8.95, "a": 5.456, "b": 4.399, "c": 7.461}, "minus_measured": {"volume": -0.09, "a": -0.008, "b": -0.029, "c": -0.011}, "volume_above_measured_percent": -0.9}, {"method": "vdW-DF2", "program": "VASP 6.6.1", "values": {"volume": 9.1, "a": 5.62, "b": 4.416, "c": 7.331}, "minus_measured": {"volume": 0.06, "a": 0.156, "b": -0.012, "c": -0.141}, "volume_above_measured_percent": 0.6}, {"method": "vdW-DF3-opt2", "program": "VASP 6.6.1", "values": {"volume": 8.87, "a": 5.475, "b": 4.388, "c": 7.383}, "minus_measured": {"volume": -0.17, "a": 0.011, "b": -0.04, "c": -0.089}, "volume_above_measured_percent": -1.9}], "meta-GGAs": [{"method": "LAK", "program": "VASP 6.6.1", "values": {"volume": 8.91, "a": 5.558, "b": 4.387, "c": 7.308}, "minus_measured": {"volume": -0.13, "a": 0.094, "b": -0.041, "c": -0.164}, "volume_above_measured_percent": -1.4}, {"method": "MS2", "program": "VASP 6.6.1", "values": {"volume": 8.81, "a": 5.443, "b": 4.372, "c": 7.404}, "minus_measured": {"volume": -0.23, "a": -0.021, "b": -0.056, "c": -0.068}, "volume_above_measured_percent": -2.5}, {"method": "revTPSS", "program": "VASP 6.6.1", "values": {"volume": 8.83, "a": 5.38, "b": 4.379, "c": 7.498}, "minus_measured": {"volume": -0.21, "a": -0.084, "b": -0.049, "c": 0.026}, "volume_above_measured_percent": -2.3}, {"method": "r²SCAN", "program": "our DFT code", "values": {"volume": 8.88, "a": 5.484, "b": 4.38, "c": 7.398}, "minus_measured": {"volume": -0.16, "a": 0.02, "b": -0.048, "c": -0.074}, "volume_above_measured_percent": -1.7, "vCPU_hours": 0.11, "longest_run": "Our DFT code, r²SCAN single point (20 atoms, 48 k-points, spin-polarised): 14 s on 4 vCPUs (AMD EPYC)"}, {"method": "r²SCAN", "program": "VASP 6.6.1", "values": {"volume": 8.86, "a": 5.488, "b": 4.378, "c": 7.38}, "minus_measured": {"volume": -0.18, "a": 0.024, "b": -0.05, "c": -0.092}, "volume_above_measured_percent": -1.9}, {"method": "r²SCAN", "program": "ABINIT 10.8.3", "values": {"volume": 8.9, "a": 5.488, "b": 4.383, "c": 7.401}, "minus_measured": {"volume": -0.14, "a": 0.024, "b": -0.045, "c": -0.071}, "volume_above_measured_percent": -1.5}, {"method": "r²SCAN+D3", "program": "our DFT code", "values": {"volume": 8.77, "a": 5.449, "b": 4.363, "c": 7.377}, "minus_measured": {"volume": -0.27, "a": -0.015, "b": -0.065, "c": -0.095}, "volume_above_measured_percent": -3.0, "vCPU_hours": 0.11, "longest_run": "Our DFT code, r²SCAN+D3 relaxation (20 atoms, 96 k-points, 9 steps): 12 s on 16 vCPUs (AMD EPYC)"}, {"method": "r²SCAN+D4", "program": "our DFT code", "values": {"volume": 8.8, "a": 5.457, "b": 4.368, "c": 7.385}, "minus_measured": {"volume": -0.24, "a": -0.007, "b": -0.06, "c": -0.087}, "volume_above_measured_percent": -2.6, "vCPU_hours": 0.11, "longest_run": "Our DFT code, r²SCAN+D4 single point (20 atoms, 48 k-points, spin-polarised): 10 s on 4 vCPUs (AMD EPYC)"}, {"method": "r²SCAN+rVV10", "program": "our DFT code", "values": {"volume": 8.86, "a": 5.472, "b": 4.378, "c": 7.396}, "minus_measured": {"volume": -0.18, "a": 0.008, "b": -0.05, "c": -0.076}, "volume_above_measured_percent": -2.0, "vCPU_hours": 0.15, "longest_run": "Our DFT code, r²SCAN+rVV10 single point with band energies (20 atoms, 120 k-points, bands at 151 k-points): 9 s on 16 vCPUs (Intel Xeon)"}, {"method": "r²SCAN-L", "program": "VASP 6.6.1", "values": {"volume": 8.86, "a": 5.514, "b": 4.384, "c": 7.328}, "minus_measured": {"volume": -0.18, "a": 0.05, "b": -0.044, "c": -0.144}, "volume_above_measured_percent": -2.0}, {"method": "SCAN", "program": "VASP 6.6.1", "values": {"volume": 8.81, "a": 5.466, "b": 4.367, "c": 7.385}, "minus_measured": {"volume": -0.23, "a": 0.002, "b": -0.061, "c": -0.087}, "volume_above_measured_percent": -2.5}], "hybrid functionals": [{"method": "B3LYP", "program": "our DFT code", "values": {"volume": 8.93, "a": 5.538, "b": 4.382, "c": 7.357}, "minus_measured": {"volume": -0.11, "a": 0.074, "b": -0.046, "c": -0.115}, "volume_above_measured_percent": -1.2, "vCPU_hours": 0.71, "longest_run": "Our DFT code, B3LYP relaxation (20 atoms, 54 k-points, 7 steps): 83 s on 16 vCPUs (Intel Xeon)"}, {"method": "HSE06", "program": "our DFT code", "values": {"volume": 8.83, "a": 5.445, "b": 4.372, "c": 7.42}, "minus_measured": {"volume": -0.21, "a": -0.019, "b": -0.056, "c": -0.052}, "volume_above_measured_percent": -2.3, "vCPU_hours": 0.55, "longest_run": "Our DFT code, HSE06 relaxation (20 atoms, 54 k-points, 8 steps): 81 s on 16 vCPUs (Intel Xeon)"}, {"method": "HSE06", "program": "VASP 6.6.1", "values": {"volume": 8.81, "a": 5.427, "b": 4.371, "c": 7.431}, "minus_measured": {"volume": -0.23, "a": -0.037, "b": -0.057, "c": -0.041}, "volume_above_measured_percent": -2.5}, {"method": "HSE06+D3", "program": "our DFT code", "values": {"volume": 8.57, "a": 5.37, "b": 4.335, "c": 7.363}, "minus_measured": {"volume": -0.47, "a": -0.094, "b": -0.093, "c": -0.109}, "volume_above_measured_percent": -5.2, "vCPU_hours": 0.4, "longest_run": "Our DFT code, HSE06+D3 relaxation (20 atoms, 54 k-points, 8 steps): 37 s on 16 vCPUs (AMD EPYC)"}, {"method": "HSEsol", "program": "our DFT code", "values": {"volume": 8.75, "a": 5.421, "b": 4.361, "c": 7.404}, "minus_measured": {"volume": -0.29, "a": -0.043, "b": -0.067, "c": -0.068}, "volume_above_measured_percent": -3.2, "vCPU_hours": 0.82, "longest_run": "Our DFT code, HSEsol relaxation (20 atoms, 54 k-points, 7 steps): 2.0 min on 16 vCPUs (AMD EPYC)"}, {"method": "PBE0", "program": "our DFT code", "values": {"volume": 8.83, "a": 5.444, "b": 4.371, "c": 7.419}, "minus_measured": {"volume": -0.21, "a": -0.02, "b": -0.057, "c": -0.053}, "volume_above_measured_percent": -2.4, "vCPU_hours": 0.54, "longest_run": "Our DFT code, PBE0 relaxation (20 atoms, 54 k-points, 7 steps): 38 s on 16 vCPUs (AMD EPYC)"}, {"method": "r²SCAN0", "program": "our DFT code", "values": {"volume": 8.79, "a": 5.445, "b": 4.362, "c": 7.407}, "minus_measured": {"volume": -0.25, "a": -0.019, "b": -0.066, "c": -0.065}, "volume_above_measured_percent": -2.7, "vCPU_hours": 0.9, "longest_run": "Our DFT code, r²SCAN0 relaxation (20 atoms, 54 k-points, 7 steps): 2.3 min on 16 vCPUs (Intel Xeon)"}, {"method": "r²SCANh", "program": "our DFT code", "values": {"volume": 8.85, "a": 5.466, "b": 4.372, "c": 7.404}, "minus_measured": {"volume": -0.19, "a": 0.002, "b": -0.056, "c": -0.068}, "volume_above_measured_percent": -2.1, "vCPU_hours": 0.45, "longest_run": "Our DFT code, r²SCANh relaxation (20 atoms, 54 k-points, 7 steps): 35 s on 16 vCPUs (AMD EPYC)"}]}, "without_a_value": [{"methods": ["OFR2 in VASP"], "why": "Our set-up doesn't run it."}]}